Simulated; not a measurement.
{"formula": "VCl2", "space_group": "P-3m1", "property": "magnetic order and moments", "units": {}, "notes": ["A real order can be non-collinear, or repeat over a longer distance than any of the few arrangements that are calculated.", "A calculated order is given here only by its sort, so an antiferromagnetic one may have another pattern than the measured one.", "The measured volume is a single paper's, mostly at room temperature, and other papers' can differ from it by 1 or 2%.", "The starting structure is a calculated one from the Materials Project, with 3 atoms in the primitive cell.", "The ground states with a U are in r²SCAN+U+rVV10 (U = 1 eV on V) and PBE+U (U = 2.4 eV on V).", "Each ground state has the lowest of a few collinear magnetic orders, which needn't be the real crystal's.", "A method without structure_from relaxed the crystal itself. Its time sums all of its runs on this crystal, with any search of magnetic orders. A method with structure_from starts from that ground state, whose runs its time leaves out, and so does one with relaxed_again_from, which then relaxes the crystal by its own method. Runs on elements and free atoms, which many crystals share, are mostly left out too. Machines differ, so like runs' times can differ severalfold. K-points are counted before symmetry."], "caution": "Some of these results are doubtful; see the notes after them.", "measured": [{"quantity": "magnetic order", "value": "antiferromagnetic", "conditions": "in a 120° pattern, by neutron scattering, at low temperature", "source": "quoted by McGuire, arXiv:1704.08225, 2017"}], "calculated": {"the local density approximation": [{"method": "LDA, among collinear orders", "program": "our DFT code", "values": {"magnetic order": "antiferromagnetic"}, "volume_above_measured_percent": -16.2, "vCPU_hours": 0.58, "longest_run": "Our DFT code, LDA single point (12 atoms, 96 k-points, spin-polarised, light settings): 22 s on 4 vCPUs (Intel Xeon)", "notes_on_the_results": {"notes": ["Its relaxed structure has space group P2/c."]}}], "GGAs": [{"method": "BLYP, among collinear orders", "program": "our DFT code", "caution": "Some of these results are doubtful; see the notes after them.", "values": {"magnetic order": "antiferromagnetic"}, "volume_above_measured_percent": 102.4, "vCPU_hours": 0.62, "longest_run": "Our DFT code, BLYP relaxation (6 atoms, 36 k-points, spin-polarised, 17 steps): 51 s on 4 vCPUs (Intel Xeon)", "notes_on_the_results": {"notes": ["Its layers, chains or molecules are all but unbound in this functional, so its volume probably depends on where the relaxation stopped."]}}, {"method": "PBE, among collinear orders", "program": "VASP 6.6.1", "values": {"magnetic order": "antiferromagnetic"}, "volume_above_measured_percent": 13.4}, {"method": "PBE, among collinear orders", "program": "our DFT code", "values": {"magnetic order": "antiferromagnetic"}, "volume_above_measured_percent": 13.8, "vCPU_hours": 0.54, "longest_run": "Our DFT code, PBE relaxation (6 atoms, 64 k-points, spin-polarised, 12 steps): 46 s on 4 vCPUs (Intel Xeon)"}, {"method": "PBEsol, among collinear orders", "program": "our DFT code", "values": {"magnetic order": "antiferromagnetic"}, "volume_above_measured_percent": -1.6, "vCPU_hours": 0.54, "longest_run": "Our DFT code, PBEsol relaxation (12 atoms, 216 k-points, spin-polarised, 2 steps): 20 s on 16 vCPUs (Intel Xeon)", "notes_on_the_results": {"notes": ["Its relaxed structure has space group P2/c."]}}, {"method": "PBEsol, among collinear orders", "program": "VASP 6.6.1", "values": {"magnetic order": "antiferromagnetic"}, "volume_above_measured_percent": -1.9, "notes_on_the_results": {"notes": ["Its relaxed structure has space group P2/c."]}}, {"method": "revPBE, among collinear orders", "program": "our DFT code", "caution": "Some of these results are doubtful; see the notes after them.", "values": {"magnetic order": "antiferromagnetic"}, "volume_above_measured_percent": 38.8, "vCPU_hours": 0.56, "longest_run": "Our DFT code, revPBE relaxation (6 atoms, 54 k-points, spin-polarised, 12 steps): 28 s on 4 vCPUs (Intel Xeon)", "notes_on_the_results": {"notes": ["Its layers, chains or molecules are all but unbound in this functional, so its volume probably depends on where the relaxation stopped."]}}, {"method": "RPBE, among collinear orders", "program": "our DFT code", "caution": "Some of these results are doubtful; see the notes after them.", "values": {"magnetic order": "antiferromagnetic"}, "volume_above_measured_percent": 27.4, "vCPU_hours": 0.49, "longest_run": "Our DFT code, RPBE relaxation (6 atoms, 48 k-points, spin-polarised, 15 steps): 40 s on 4 vCPUs (Intel Xeon)"}], "GGAs with dispersion forces": [{"method": "BEEF-vdW, among collinear orders", "program": "VASP 6.6.1", "values": {"magnetic order": "antiferromagnetic"}, "volume_above_measured_percent": 6.4}, {"method": "optB86b-vdW, among collinear orders", "program": "VASP 6.6.1", "values": {"magnetic order": "antiferromagnetic"}, "volume_above_measured_percent": -6.3}, {"method": "optB88-vdW, among collinear orders", "program": "VASP 6.6.1", "values": {"magnetic order": "antiferromagnetic"}, "volume_above_measured_percent": -4.3}, {"method": "PBE+D3, among collinear orders", "program": "our DFT code", "values": {"magnetic order": "antiferromagnetic"}, "volume_above_measured_percent": -7.1, "vCPU_hours": 0.43, "longest_run": "Our DFT code, PBE+D3 relaxation (12 atoms, 32 k-points, spin-polarised, 8 steps): 24 s on 4 vCPUs (Intel Xeon)"}, {"method": "rev-vdW-DF2, among collinear orders", "program": "VASP 6.6.1", "values": {"magnetic order": "antiferromagnetic"}, "volume_above_measured_percent": -6.0}, {"method": "revPBE+D3, among collinear orders", "program": "our DFT code", "values": {"magnetic order": "antiferromagnetic"}, "volume_above_measured_percent": -9.4, "vCPU_hours": 0.5, "longest_run": "Our DFT code, revPBE+D3 relaxation (12 atoms, 32 k-points, spin-polarised, 8 steps): 31 s on 4 vCPUs (Intel Xeon)"}, {"method": "rVV10, among collinear orders", "program": "VASP 6.6.1", "values": {"magnetic order": "antiferromagnetic"}, "volume_above_measured_percent": -3.7}, {"method": "vdW-DF-cx, among collinear orders", "program": "VASP 6.6.1", "values": {"magnetic order": "antiferromagnetic"}, "volume_above_measured_percent": -6.3}, {"method": "vdW-DF2, among collinear orders", "program": "VASP 6.6.1", "values": {"magnetic order": "antiferromagnetic"}, "volume_above_measured_percent": 5.6}, {"method": "vdW-DF3-opt2, among collinear orders", "program": "VASP 6.6.1", "values": {"magnetic order": "antiferromagnetic"}, "volume_above_measured_percent": -7.6}], "meta-GGAs": [{"method": "LAK, among collinear orders", "program": "VASP 6.6.1", "values": {"magnetic order": "antiferromagnetic"}, "volume_above_measured_percent": 2.8}, {"method": "MS2, among collinear orders", "program": "VASP 6.6.1", "values": {"magnetic order": "antiferromagnetic"}, "volume_above_measured_percent": 6.4}, {"method": "revTPSS, among collinear orders", "program": "VASP 6.6.1", "qualified_as": {"magnetic order": "its energy against the other sort of order wasn't established"}, "caution": "Some of these results are doubtful; see the notes after them.", "values": {"magnetic order": "antiferromagnetic"}, "volume_above_measured_percent": 25.7}, {"method": "r²SCAN+D3, among collinear orders", "program": "our DFT code", "values": {"magnetic order": "antiferromagnetic"}, "volume_above_measured_percent": -3.3, "vCPU_hours": 0.47, "longest_run": "Our DFT code, r²SCAN+D3 relaxation (6 atoms, 64 k-points, spin-polarised, 8 steps): 18 s on 4 vCPUs (Intel Xeon)"}, {"method": "r²SCAN+D4, among collinear orders", "program": "our DFT code", "values": {"magnetic order": "antiferromagnetic"}, "volume_above_measured_percent": -1.3, "vCPU_hours": 0.6, "longest_run": "Our DFT code, r²SCAN+D4 single point with band energies (12 atoms, 288 k-points, bands at 75 k-points, spin-polarised): 27 s on 16 vCPUs (Intel Xeon)"}, {"method": "r²SCAN+rVV10, among collinear orders", "program": "our DFT code", "values": {"magnetic order": "antiferromagnetic"}, "volume_above_measured_percent": -3.3, "vCPU_hours": 0.66, "longest_run": "Our DFT code, r²SCAN+rVV10 relaxation (12 atoms, 32 k-points, spin-polarised, 7 steps): 34 s on 16 vCPUs (Intel Xeon)"}, {"method": "r²SCAN, among collinear orders", "program": "our DFT code", "values": {"magnetic order": "antiferromagnetic"}, "volume_above_measured_percent": 2.9, "vCPU_hours": 0.61, "longest_run": "Our DFT code, r²SCAN single point with band energies (12 atoms, 288 k-points, bands at 44 k-points, spin-polarised): 45 s on 16 vCPUs (Intel Xeon)"}, {"method": "r²SCAN, among collinear orders", "program": "VASP 6.6.1", "caution": "Some of these results are doubtful; see the notes after them.", "values": {"magnetic order": "antiferromagnetic"}, "volume_above_measured_percent": 3.0, "notes_on_the_results": {"notes": ["The order that is lowest in the list has no final run to set against this one, so the pattern of the opposed spins is in doubt."]}}, {"method": "r²SCAN, among collinear orders", "program": "ABINIT 10.8.3", "values": {"magnetic order": "antiferromagnetic"}, "volume_above_measured_percent": 3.6}, {"method": "r²SCAN-L, among collinear orders", "program": "VASP 6.6.1", "values": {"magnetic order": "antiferromagnetic"}, "volume_above_measured_percent": 0.8}, {"method": "SCAN, among collinear orders", "program": "VASP 6.6.1", "values": {"magnetic order": "antiferromagnetic"}, "volume_above_measured_percent": 1.4}], "functionals with a Hubbard U": [{"method": "PBE+U, among collinear orders", "program": "our DFT code", "caution": "Some of these results are doubtful; see the notes after them.", "values": {"magnetic order": "antiferromagnetic"}, "volume_above_measured_percent": 20.3, "vCPU_hours": 0.34, "longest_run": "Our DFT code, PBE+U relaxation (6 atoms, 64 k-points, spin-polarised, 12 steps): 43 s on 4 vCPUs (Intel Xeon)", "notes_on_the_results": {"notes": ["The order that is lowest in the list has no final run to set against this one, so the pattern of the opposed spins is in doubt."]}}, {"method": "r²SCAN+U+rVV10, among collinear orders", "program": "our DFT code", "values": {"magnetic order": "antiferromagnetic"}, "volume_above_measured_percent": -1.3, "vCPU_hours": 0.57, "longest_run": "Our DFT code, r²SCAN+U+rVV10 single point with band energies (12 atoms, 288 k-points, bands at 75 k-points, spin-polarised): 32 s on 16 vCPUs (Intel Xeon)"}], "hybrid functionals": [{"method": "B3LYP, among a few collinear orders from r²SCAN's search", "program": "our DFT code", "caution": "Some of these results are doubtful; see the notes after them.", "values": {"magnetic order": "antiferromagnetic"}, "volume_above_measured_percent": 74.0, "vCPU_hours": 7.8, "longest_run": "Our DFT code, B3LYP relaxation (12 atoms, 48 k-points, spin-polarised, 28 steps): 10 min on 16 vCPUs (Intel Xeon)", "notes_on_the_results": {"notes": ["Its layers, chains or molecules are all but unbound in this functional, so its volume probably depends on where the relaxation stopped."]}}, {"method": "HSE06+D3, among a few collinear orders from r²SCAN's search", "program": "our DFT code", "values": {"magnetic order": "antiferromagnetic"}, "volume_above_measured_percent": -5.5, "vCPU_hours": 2.6, "longest_run": "Our DFT code, HSE06+D3 single point (12 atoms, 48 k-points, spin-polarised): 3.4 min on 16 vCPUs (Intel Xeon)"}, {"method": "HSE06, among a few collinear orders from r²SCAN's search", "program": "our DFT code", "qualified_as": {"magnetic order": "its energy against the other sort of order wasn't established"}, "values": {"magnetic order": "antiferromagnetic"}, "volume_above_measured_percent": 16.3, "vCPU_hours": 2.8, "longest_run": "Our DFT code, HSE06 single point (12 atoms, 48 k-points, spin-polarised): 2.8 min on 16 vCPUs (Intel Xeon)"}, {"method": "HSEsol, among a few collinear orders from r²SCAN's search", "program": "our DFT code", "values": {"magnetic order": "antiferromagnetic"}, "volume_above_measured_percent": 4.8, "vCPU_hours": 9.7, "longest_run": "Our DFT code, HSEsol relaxation (12 atoms, 48 k-points, spin-polarised, 8 steps): 22 min on 16 vCPUs (Intel Xeon)"}, {"method": "PBE0, among a few collinear orders from r²SCAN's search", "program": "our DFT code", "qualified_as": {"magnetic order": "its energy against the other sort of order wasn't established"}, "values": {"magnetic order": "antiferromagnetic"}, "volume_above_measured_percent": 16.2, "vCPU_hours": 3.1, "longest_run": "Our DFT code, PBE0 relaxation (12 atoms, 48 k-points, spin-polarised, 11 steps): 3.2 min on 16 vCPUs (AMD EPYC)"}, {"method": "r²SCAN0, among a few collinear orders from r²SCAN's search", "program": "our DFT code", "values": {"magnetic order": "antiferromagnetic"}, "volume_above_measured_percent": 5.5, "vCPU_hours": 2.5, "longest_run": "Our DFT code, r²SCAN0 single point (12 atoms, 48 k-points, spin-polarised): 2.2 min on 16 vCPUs (AMD EPYC)"}, {"method": "r²SCANh, among a few collinear orders from r²SCAN's search", "program": "our DFT code", "values": {"magnetic order": "antiferromagnetic"}, "volume_above_measured_percent": 4.0, "vCPU_hours": 2.7, "longest_run": "Our DFT code, r²SCANh single point (12 atoms, 48 k-points, spin-polarised): 3.0 min on 16 vCPUs (Intel Xeon)"}]}, "without_a_value": [{"methods": ["AM05 in VASP"], "why": "It gave no result. The electrons did not reach self-consistency."}, {"methods": ["OFR2 in VASP"], "why": "Our set-up doesn't run it."}], "notes_on_the_results": {"notes_on_several_methods": [{"methods": ["BLYP, among collinear orders", "revPBE, among collinear orders", "RPBE, among collinear orders", "revTPSS, among collinear orders", "B3LYP, among a few collinear orders from r²SCAN's search"], "note": "Its relaxation moved far from the starting structure, so its bonding may differ from the real crystal's."}]}}